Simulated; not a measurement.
{"formula": "NaBaP3O9", "space_group": "P2_12_12_1", "property": "cell", "units": {"volume": "Å³ per atom", "a": "Å", "b": "Å", "c": "Å"}, "notes": ["The measured volume is a single paper's, mostly at room temperature, and other papers' can differ from it by 1 or 2%.", "A calculated cell leaves out zero-point and thermal expansion, unless its method names them.", "The starting structure is a measured one from the Crystallography Open Database, with 56 atoms in the primitive cell.", "A method without structure_from relaxed the crystal itself. Its time sums all of its runs on this crystal, with any search of magnetic orders. A method with structure_from starts from that ground state, whose runs its time leaves out, and so does one with relaxed_again_from, which then relaxes the crystal by its own method. Runs on elements and free atoms, which many crystals share, are mostly left out too. Machines differ, so like runs' times can differ severalfold. K-points are counted before symmetry."], "measured": [{"quantity": "volume", "value": 14.02, "conditions": "at an unlisted temperature", "source": "Martin and Mitschler, Acta Crystallographica B 28, 2348, 1972; COD 2107409"}, {"quantity": "a", "value": 5.785, "conditions": "at an unlisted temperature", "source": "Martin and Mitschler, Acta Crystallographica B 28, 2348, 1972; COD 2107409"}, {"quantity": "b", "value": 11.055, "conditions": "at an unlisted temperature", "source": "Martin and Mitschler, Acta Crystallographica B 28, 2348, 1972; COD 2107409"}, {"quantity": "c", "value": 12.278, "conditions": "at an unlisted temperature", "source": "Martin and Mitschler, Acta Crystallographica B 28, 2348, 1972; COD 2107409"}], "calculated": {"the local density approximation": [{"method": "LDA", "program": "our DFT code", "values": {"volume": 13.3, "a": 5.65, "b": 10.897, "c": 12.1}, "minus_measured": {"volume": -0.72, "a": -0.135, "b": -0.158, "c": -0.178}, "volume_above_measured_percent": -5.1, "vCPU_hours": 0.79, "longest_run": "Our DFT code, LDA single point (56 atoms, 60 k-points): 61 s on 16 vCPUs (Intel Xeon)"}], "GGAs": [{"method": "AM05", "program": "VASP 6.6.1", "values": {"volume": 14.55, "a": 5.877, "b": 11.174, "c": 12.403}, "minus_measured": {"volume": 0.53, "a": 0.092, "b": 0.119, "c": 0.125}, "volume_above_measured_percent": 3.7}, {"method": "BLYP", "program": "our DFT code", "values": {"volume": 15.32, "a": 5.981, "b": 11.391, "c": 12.593}, "minus_measured": {"volume": 1.3, "a": 0.196, "b": 0.336, "c": 0.315}, "volume_above_measured_percent": 9.3, "vCPU_hours": 1.8, "longest_run": "Our DFT code, BLYP single point with band energies (56 atoms, 12 k-points, bands at 51 k-points): 4.6 min on 16 vCPUs (AMD EPYC)"}, {"method": "PBE", "program": "VASP 6.6.1", "values": {"volume": 14.81, "a": 5.896, "b": 11.268, "c": 12.481}, "minus_measured": {"volume": 0.79, "a": 0.111, "b": 0.213, "c": 0.203}, "volume_above_measured_percent": 5.6}, {"method": "PBE", "program": "our DFT code", "values": {"volume": 14.82, "a": 5.9, "b": 11.272, "c": 12.481}, "minus_measured": {"volume": 0.8, "a": 0.115, "b": 0.217, "c": 0.203}, "volume_above_measured_percent": 5.7, "vCPU_hours": 0.77, "longest_run": "Our DFT code, PBE single point (56 atoms, 12 k-points, spin-polarised): 1.8 min on 4 vCPUs (AMD EPYC)"}, {"method": "PBEsol", "program": "our DFT code", "values": {"volume": 14.12, "a": 5.794, "b": 11.084, "c": 12.309}, "minus_measured": {"volume": 0.1, "a": 0.009, "b": 0.029, "c": 0.031}, "volume_above_measured_percent": 0.7, "vCPU_hours": 0.72, "longest_run": "Our DFT code, PBEsol single point (56 atoms, 12 k-points, spin-polarised): 97 s on 4 vCPUs (AMD EPYC)"}, {"method": "PBEsol", "program": "VASP 6.6.1", "values": {"volume": 14.13, "a": 5.797, "b": 11.084, "c": 12.317}, "minus_measured": {"volume": 0.11, "a": 0.012, "b": 0.029, "c": 0.039}, "volume_above_measured_percent": 0.8}, {"method": "revPBE", "program": "our DFT code", "values": {"volume": 15.58, "a": 6.026, "b": 11.44, "c": 12.656}, "minus_measured": {"volume": 1.56, "a": 0.241, "b": 0.385, "c": 0.378}, "volume_above_measured_percent": 11.1, "vCPU_hours": 0.86, "longest_run": "Our DFT code, revPBE single point (56 atoms, 12 k-points, spin-polarised): 1.9 min on 4 vCPUs (AMD EPYC)"}, {"method": "RPBE", "program": "our DFT code", "values": {"volume": 15.72, "a": 6.039, "b": 11.484, "c": 12.695}, "minus_measured": {"volume": 1.7, "a": 0.254, "b": 0.429, "c": 0.417}, "volume_above_measured_percent": 12.1, "vCPU_hours": 0.91, "longest_run": "Our DFT code, RPBE single point (56 atoms, 12 k-points, spin-polarised): 1.8 min on 4 vCPUs (AMD EPYC)"}], "GGAs with dispersion forces": [{"method": "BEEF-vdW", "program": "VASP 6.6.1", "values": {"volume": 14.77, "a": 5.861, "b": 11.303, "c": 12.487}, "minus_measured": {"volume": 0.75, "a": 0.076, "b": 0.248, "c": 0.209}, "volume_above_measured_percent": 5.4}, {"method": "optB86b-vdW", "program": "VASP 6.6.1", "values": {"volume": 13.95, "a": 5.739, "b": 11.07, "c": 12.3}, "minus_measured": {"volume": -0.07, "a": -0.046, "b": 0.015, "c": 0.022}, "volume_above_measured_percent": -0.5}, {"method": "optB88-vdW", "program": "VASP 6.6.1", "values": {"volume": 14.0, "a": 5.741, "b": 11.099, "c": 12.306}, "minus_measured": {"volume": -0.02, "a": -0.044, "b": 0.044, "c": 0.028}, "volume_above_measured_percent": -0.1}, {"method": "PBE+D3", "program": "our DFT code", "values": {"volume": 14.11, "a": 5.776, "b": 11.108, "c": 12.32}, "minus_measured": {"volume": 0.09, "a": -0.009, "b": 0.053, "c": 0.042}, "volume_above_measured_percent": 0.7, "vCPU_hours": 0.81, "longest_run": "Our DFT code, PBE+D3 single point (56 atoms, 12 k-points, spin-polarised): 1.9 min on 4 vCPUs (AMD EPYC)"}, {"method": "rev-vdW-DF2", "program": "VASP 6.6.1", "values": {"volume": 14.06, "a": 5.759, "b": 11.096, "c": 12.319}, "minus_measured": {"volume": 0.04, "a": -0.026, "b": 0.041, "c": 0.041}, "volume_above_measured_percent": 0.3}, {"method": "revPBE+D3", "program": "our DFT code", "values": {"volume": 14.14, "a": 5.801, "b": 11.062, "c": 12.344}, "minus_measured": {"volume": 0.12, "a": 0.016, "b": 0.007, "c": 0.066}, "volume_above_measured_percent": 0.9, "vCPU_hours": 0.75, "longest_run": "Our DFT code, revPBE+D3 single point (56 atoms, 12 k-points, spin-polarised): 1.9 min on 4 vCPUs (AMD EPYC)"}, {"method": "rVV10", "program": "VASP 6.6.1", "values": {"volume": 14.12, "a": 5.754, "b": 11.14, "c": 12.334}, "minus_measured": {"volume": 0.1, "a": -0.031, "b": 0.085, "c": 0.056}, "volume_above_measured_percent": 0.7}, {"method": "vdW-DF-cx", "program": "VASP 6.6.1", "values": {"volume": 14.06, "a": 5.769, "b": 11.073, "c": 12.326}, "minus_measured": {"volume": 0.04, "a": -0.016, "b": 0.018, "c": 0.048}, "volume_above_measured_percent": 0.3}, {"method": "vdW-DF2", "program": "VASP 6.6.1", "values": {"volume": 14.76, "a": 5.854, "b": 11.305, "c": 12.487}, "minus_measured": {"volume": 0.74, "a": 0.069, "b": 0.25, "c": 0.209}, "volume_above_measured_percent": 5.2}, {"method": "vdW-DF3-opt2", "program": "VASP 6.6.1", "values": {"volume": 13.91, "a": 5.734, "b": 11.06, "c": 12.283}, "minus_measured": {"volume": -0.11, "a": -0.051, "b": 0.005, "c": 0.005}, "volume_above_measured_percent": -0.8}], "meta-GGAs": [{"method": "LAK", "program": "VASP 6.6.1", "values": {"volume": 13.96, "a": 5.731, "b": 11.097, "c": 12.293}, "minus_measured": {"volume": -0.06, "a": -0.054, "b": 0.042, "c": 0.015}, "volume_above_measured_percent": -0.4}, {"method": "MS2", "program": "VASP 6.6.1", "values": {"volume": 14.09, "a": 5.776, "b": 11.087, "c": 12.317}, "minus_measured": {"volume": 0.07, "a": -0.009, "b": 0.032, "c": 0.039}, "volume_above_measured_percent": 0.4}, {"method": "revTPSS", "program": "VASP 6.6.1", "values": {"volume": 14.5, "a": 5.864, "b": 11.156, "c": 12.41}, "minus_measured": {"volume": 0.48, "a": 0.079, "b": 0.101, "c": 0.132}, "volume_above_measured_percent": 3.4}, {"method": "r²SCAN", "program": "our DFT code", "values": {"volume": 14.08, "a": 5.773, "b": 11.09, "c": 12.32}, "minus_measured": {"volume": 0.06, "a": -0.012, "b": 0.035, "c": 0.042}, "volume_above_measured_percent": 0.4, "vCPU_hours": 0.8, "longest_run": "Our DFT code, r²SCAN single point with band energies (56 atoms, 12 k-points, bands at 51 k-points): 48 s on 16 vCPUs (AMD EPYC)"}, {"method": "r²SCAN", "program": "VASP 6.6.1", "values": {"volume": 14.05, "a": 5.763, "b": 11.086, "c": 12.312}, "minus_measured": {"volume": 0.03, "a": -0.022, "b": 0.031, "c": 0.034}, "volume_above_measured_percent": 0.2}, {"method": "r²SCAN", "program": "ABINIT 10.8.3", "values": {"volume": 14.19, "a": 5.792, "b": 11.108, "c": 12.354}, "minus_measured": {"volume": 0.17, "a": 0.007, "b": 0.053, "c": 0.076}, "volume_above_measured_percent": 1.2}, {"method": "r²SCAN+D3", "program": "our DFT code", "values": {"volume": 13.76, "a": 5.709, "b": 11.028, "c": 12.24}, "minus_measured": {"volume": -0.26, "a": -0.076, "b": -0.027, "c": -0.038}, "volume_above_measured_percent": -1.9, "vCPU_hours": 1.0, "longest_run": "Our DFT code, r²SCAN+D3 single point with band energies (56 atoms, 12 k-points, bands at 51 k-points): 1.8 min on 16 vCPUs (AMD EPYC)"}, {"method": "r²SCAN+D4", "program": "our DFT code", "values": {"volume": 13.82, "a": 5.719, "b": 11.04, "c": 12.254}, "minus_measured": {"volume": -0.2, "a": -0.066, "b": -0.015, "c": -0.024}, "volume_above_measured_percent": -1.5, "vCPU_hours": 1.2, "longest_run": "Our DFT code, r²SCAN+D4 single point with band energies (56 atoms, 12 k-points, bands at 51 k-points): 2.0 min on 16 vCPUs (Intel Xeon)"}, {"method": "r²SCAN+rVV10", "program": "our DFT code", "values": {"volume": 13.71, "a": 5.698, "b": 11.01, "c": 12.233}, "minus_measured": {"volume": -0.31, "a": -0.087, "b": -0.045, "c": -0.045}, "volume_above_measured_percent": -2.3, "vCPU_hours": 1.5, "longest_run": "Our DFT code, r²SCAN+rVV10 single point (56 atoms, 60 k-points): 2.8 min on 16 vCPUs (AMD EPYC)"}, {"method": "SCAN", "program": "VASP 6.6.1", "values": {"volume": 13.92, "a": 5.745, "b": 11.047, "c": 12.281}, "minus_measured": {"volume": -0.1, "a": -0.04, "b": -0.008, "c": 0.003}, "volume_above_measured_percent": -0.7}], "hybrid functionals": [{"method": "B3LYP", "program": "our DFT code", "values": {"volume": 14.81, "a": 5.913, "b": 11.26, "c": 12.46}, "minus_measured": {"volume": 0.79, "a": 0.128, "b": 0.205, "c": 0.182}, "volume_above_measured_percent": 5.6, "vCPU_hours": 2.2, "longest_run": "Our DFT code, B3LYP relaxation (56 atoms, 4 k-points, 8 steps): 1.7 min on 16 vCPUs (AMD EPYC)"}, {"method": "HSE06", "program": "our DFT code", "values": {"volume": 14.44, "a": 5.854, "b": 11.161, "c": 12.374}, "minus_measured": {"volume": 0.42, "a": 0.069, "b": 0.106, "c": 0.096}, "volume_above_measured_percent": 3.0, "vCPU_hours": 2.3, "longest_run": "Our DFT code, HSE06 single point with band energies (56 atoms, 8 k-points, bands at 1 k-point): 1.9 min on 32 vCPUs (Intel Xeon)"}, {"method": "HSE06", "program": "VASP 6.6.1", "values": {"volume": 14.43, "a": 5.853, "b": 11.16, "c": 12.374}, "minus_measured": {"volume": 0.41, "a": 0.068, "b": 0.105, "c": 0.096}, "volume_above_measured_percent": 2.9}, {"method": "HSE06+D3", "program": "our DFT code", "values": {"volume": 13.65, "a": 5.703, "b": 11.002, "c": 12.187}, "minus_measured": {"volume": -0.37, "a": -0.082, "b": -0.053, "c": -0.091}, "volume_above_measured_percent": -2.6, "vCPU_hours": 3.0, "longest_run": "Our DFT code, r²SCAN+rVV10 single point (56 atoms, 60 k-points): 2.8 min on 16 vCPUs (AMD EPYC)"}, {"method": "HSEsol", "program": "our DFT code", "values": {"volume": 13.93, "a": 5.778, "b": 11.024, "c": 12.249}, "minus_measured": {"volume": -0.09, "a": -0.007, "b": -0.031, "c": -0.029}, "volume_above_measured_percent": -0.6, "vCPU_hours": 6.6, "longest_run": "Our DFT code, HSEsol relaxation (56 atoms, 4 k-points, 9 steps): 14 min on 16 vCPUs (AMD EPYC)"}, {"method": "PBE0", "program": "our DFT code", "values": {"volume": 14.41, "a": 5.852, "b": 11.152, "c": 12.368}, "minus_measured": {"volume": 0.39, "a": 0.067, "b": 0.097, "c": 0.09}, "volume_above_measured_percent": 2.8, "vCPU_hours": 2.5, "longest_run": "Our DFT code, PBE0 relaxation (56 atoms, 4 k-points, 9 steps): 2.8 min on 16 vCPUs (Intel Xeon)"}, {"method": "r²SCAN0", "program": "our DFT code", "values": {"volume": 13.95, "a": 5.764, "b": 11.042, "c": 12.27}, "minus_measured": {"volume": -0.07, "a": -0.021, "b": -0.013, "c": -0.008}, "volume_above_measured_percent": -0.5, "vCPU_hours": 2.7, "longest_run": "Our DFT code, r²SCAN0 relaxation (56 atoms, 4 k-points, 9 steps): 2.7 min on 16 vCPUs (Intel Xeon)"}, {"method": "r²SCANh", "program": "our DFT code", "values": {"volume": 14.03, "a": 5.769, "b": 11.071, "c": 12.3}, "minus_measured": {"volume": 0.01, "a": -0.016, "b": 0.016, "c": 0.022}, "volume_above_measured_percent": 0.0, "vCPU_hours": 2.2, "longest_run": "Our DFT code, r²SCANh relaxation (56 atoms, 4 k-points, 8 steps): 2.7 min on 16 vCPUs (Intel Xeon)"}]}, "without_a_value": [{"methods": ["r²SCAN-L in VASP"], "why": "Our set-up doesn't run it."}, {"methods": ["OFR2 in VASP"], "why": "Our set-up doesn't run it."}]}